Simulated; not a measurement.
{"formula": "ErAu", "space_group": "Pm-3m", "property": "cell", "units": {"volume": "Å³ per atom", "a": "Å"}, "notes": ["The measured volume is a single paper's, mostly at room temperature, and other papers' can differ from it by 1 or 2%.", "A calculated cell leaves out zero-point and thermal expansion, unless its method names them.", "The starting structure is a measured one from the Crystallography Open Database, with 2 atoms in the primitive cell.", "Our PAW files hold the 4f electrons of Er in the core, as those of a trivalent ion, so its 4f moments and levels are left out unless a method treats that shell by name.", "A method without structure_from relaxed the crystal itself. Its time sums all of its runs on this crystal, with any search of magnetic orders. A method with structure_from starts from that ground state, whose runs its time leaves out, and so does one with relaxed_again_from, which then relaxes the crystal by its own method. Runs on elements and free atoms, which many crystals share, are mostly left out too. Machines differ, so like runs' times can differ severalfold. K-points are counted before symmetry."], "measured": [{"quantity": "volume", "value": 22.09, "conditions": "at an unlisted temperature", "source": "McMasters et al., Journal of the Less Common Metals, 1971; COD 1510124"}, {"quantity": "a", "value": 3.535, "conditions": "at an unlisted temperature", "source": "McMasters et al., Journal of the Less Common Metals, 1971; COD 1510124"}], "calculated": {"learned potentials": [{"method": "MACE-MPA-0 (a learned potential that was trained on PBE), at its own relaxed structure and not DFT's", "program": "UPET 0.3.1; MACE 0.3.16; ASE 3.30", "calculation": "a look by learned potentials", "values": {"volume": 22.76}, "minus_measured": {"volume": 0.67}, "vCPU_hours": 0.16, "longest_run": "The learned potentials MACE-MPA-0, PET-MAD, PET-OMat and PET-OMATPES, relaxation in each (1 atom): 28 s on 4 vCPUs (AMD EPYC)", "time_is_shared_with": ["PET-OMat"]}, {"method": "PET-OMat (a learned potential that was trained on PBE), at its own relaxed structure and not DFT's", "program": "UPET 0.3.1; MACE 0.3.16; ASE 3.30", "calculation": "a look by learned potentials", "values": {"volume": 22.67}, "minus_measured": {"volume": 0.58}, "vCPU_hours": 0.16, "longest_run": "The learned potentials MACE-MPA-0, PET-MAD, PET-OMat and PET-OMATPES, relaxation in each (1 atom): 28 s on 4 vCPUs (AMD EPYC)", "time_is_shared_with": ["MACE-MPA-0"]}], "the local density approximation": [{"method": "LDA", "program": "our DFT code", "values": {"volume": 20.89, "a": 3.47}, "minus_measured": {"volume": -1.2, "a": -0.065}, "volume_above_measured_percent": -5.4, "vCPU_hours": 0.027, "longest_run": "Our DFT code, LDA relaxation (2 atoms, 5,324 k-points, 4 steps): 9 s on 4 vCPUs (AMD EPYC)"}], "GGAs": [{"method": "AM05", "program": "VASP 6.6.1", "values": {"volume": 21.63, "a": 3.511}, "minus_measured": {"volume": -0.46, "a": -0.024}, "volume_above_measured_percent": -2.1}, {"method": "BLYP", "program": "our DFT code", "values": {"volume": 23.82, "a": 3.625}, "minus_measured": {"volume": 1.73, "a": 0.09}, "volume_above_measured_percent": 7.8, "vCPU_hours": 0.032, "longest_run": "Our DFT code, BLYP relaxation (2 atoms, 2,048 k-points, 7 steps): 9 s on 4 vCPUs (AMD EPYC)"}, {"method": "PBE", "program": "VASP 6.6.1", "values": {"volume": 22.7, "a": 3.567}, "minus_measured": {"volume": 0.61, "a": 0.032}, "volume_above_measured_percent": 2.8}, {"method": "PBE", "program": "our DFT code", "values": {"volume": 22.71, "a": 3.568}, "minus_measured": {"volume": 0.62, "a": 0.033}, "volume_above_measured_percent": 2.8, "vCPU_hours": 0.026, "longest_run": "Our DFT code, PBE relaxation (2 atoms, 4,394 k-points, 4 steps): 8 s on 4 vCPUs (AMD EPYC)"}, {"method": "PBEsol", "program": "our DFT code", "values": {"volume": 21.61, "a": 3.509}, "minus_measured": {"volume": -0.48, "a": -0.026}, "volume_above_measured_percent": -2.2, "vCPU_hours": 0.024, "longest_run": "Our DFT code, PBEsol relaxation (2 atoms, 5,324 k-points, 4 steps): 7 s on 4 vCPUs (AMD EPYC)"}, {"method": "PBEsol", "program": "VASP 6.6.1", "values": {"volume": 21.61, "a": 3.509}, "minus_measured": {"volume": -0.48, "a": -0.026}, "volume_above_measured_percent": -2.2}, {"method": "revPBE", "program": "our DFT code", "values": {"volume": 23.22, "a": 3.594}, "minus_measured": {"volume": 1.13, "a": 0.059}, "volume_above_measured_percent": 5.1, "vCPU_hours": 0.051, "longest_run": "Our DFT code, revPBE relaxation (2 atoms, 2,048 k-points, 5 steps): 7 s on 4 vCPUs (AMD EPYC)"}, {"method": "RPBE", "program": "our DFT code", "values": {"volume": 23.42, "a": 3.605}, "minus_measured": {"volume": 1.33, "a": 0.07}, "volume_above_measured_percent": 6.0, "vCPU_hours": 0.062, "longest_run": "Our DFT code, RPBE relaxation (2 atoms, 2,048 k-points, 7 steps): 9 s on 4 vCPUs (AMD EPYC)"}], "GGAs with dispersion forces": [{"method": "BEEF-vdW", "program": "VASP 6.6.1", "values": {"volume": 23.07, "a": 3.587}, "minus_measured": {"volume": 0.98, "a": 0.052}, "volume_above_measured_percent": 4.5}, {"method": "optB86b-vdW", "program": "VASP 6.6.1", "values": {"volume": 22.01, "a": 3.531}, "minus_measured": {"volume": -0.08, "a": -0.004}, "volume_above_measured_percent": -0.3}, {"method": "optB88-vdW", "program": "VASP 6.6.1", "values": {"volume": 22.4, "a": 3.552}, "minus_measured": {"volume": 0.31, "a": 0.017}, "volume_above_measured_percent": 1.4}, {"method": "PBE+D3", "program": "our DFT code", "values": {"volume": 21.86, "a": 3.523}, "minus_measured": {"volume": -0.23, "a": -0.012}, "volume_above_measured_percent": -1.0, "vCPU_hours": 0.027, "longest_run": "Our DFT code, PBE+D3 relaxation (2 atoms, 2,048 k-points, 5 steps): 7 s on 4 vCPUs (AMD EPYC)"}, {"method": "rev-vdW-DF2", "program": "VASP 6.6.1", "values": {"volume": 22.09, "a": 3.535}, "minus_measured": {"volume": 0.0, "a": 0.0}, "volume_above_measured_percent": 0.0}, {"method": "revPBE+D3", "program": "our DFT code", "values": {"volume": 21.62, "a": 3.51}, "minus_measured": {"volume": -0.47, "a": -0.025}, "volume_above_measured_percent": -2.1, "vCPU_hours": 0.034, "longest_run": "Our DFT code, revPBE+D3 relaxation (2 atoms, 2,048 k-points, 7 steps): 9 s on 4 vCPUs (AMD EPYC)"}, {"method": "rVV10", "program": "VASP 6.6.1", "values": {"volume": 23.13, "a": 3.59}, "minus_measured": {"volume": 1.04, "a": 0.055}, "volume_above_measured_percent": 4.7}, {"method": "vdW-DF-cx", "program": "VASP 6.6.1", "values": {"volume": 21.69, "a": 3.514}, "minus_measured": {"volume": -0.4, "a": -0.021}, "volume_above_measured_percent": -1.8}, {"method": "vdW-DF2", "program": "VASP 6.6.1", "values": {"volume": 24.52, "a": 3.66}, "minus_measured": {"volume": 2.43, "a": 0.125}, "volume_above_measured_percent": 11.0}, {"method": "vdW-DF3-opt2", "program": "VASP 6.6.1", "values": {"volume": 21.98, "a": 3.529}, "minus_measured": {"volume": -0.11, "a": -0.006}, "volume_above_measured_percent": -0.5}], "meta-GGAs": [{"method": "LAK", "program": "VASP 6.6.1", "values": {"volume": 23.22, "a": 3.594}, "minus_measured": {"volume": 1.13, "a": 0.059}, "volume_above_measured_percent": 5.1}, {"method": "MS2", "program": "VASP 6.6.1", "values": {"volume": 21.62, "a": 3.51}, "minus_measured": {"volume": -0.47, "a": -0.025}, "volume_above_measured_percent": -2.1}, {"method": "OFR2", "program": "VASP 6.6.1", "values": {"volume": 21.65, "a": 3.512}, "minus_measured": {"volume": -0.44, "a": -0.023}, "volume_above_measured_percent": -2.0}, {"method": "revTPSS", "program": "VASP 6.6.1", "values": {"volume": 21.78, "a": 3.518}, "minus_measured": {"volume": -0.31, "a": -0.017}, "volume_above_measured_percent": -1.4}, {"method": "r²SCAN", "program": "our DFT code", "values": {"volume": 22.1, "a": 3.536}, "minus_measured": {"volume": 0.01, "a": 0.001}, "volume_above_measured_percent": 0.1}, {"method": "r²SCAN", "program": "VASP 6.6.1", "values": {"volume": 22.13, "a": 3.537}, "minus_measured": {"volume": 0.04, "a": 0.002}, "volume_above_measured_percent": 0.2}, {"method": "r²SCAN+D3", "program": "our DFT code", "values": {"volume": 21.73, "a": 3.516}, "minus_measured": {"volume": -0.36, "a": -0.019}, "volume_above_measured_percent": -1.6, "vCPU_hours": 0.041, "longest_run": "Our DFT code, r²SCAN+D3 relaxation (2 atoms, 5,324 k-points, 4 steps): 12 s on 4 vCPUs (AMD EPYC)"}, {"method": "r²SCAN+D4", "program": "our DFT code", "values": {"volume": 21.9, "a": 3.525}, "minus_measured": {"volume": -0.19, "a": -0.01}, "volume_above_measured_percent": -0.9, "vCPU_hours": 0.046, "longest_run": "Our DFT code, r²SCAN+D4 relaxation (2 atoms, 5,324 k-points, 4 steps): 14 s on 4 vCPUs (AMD EPYC)"}, {"method": "r²SCAN+rVV10", "program": "our DFT code", "values": {"volume": 21.75, "a": 3.517}, "minus_measured": {"volume": -0.34, "a": -0.018}, "volume_above_measured_percent": -1.5}, {"method": "SCAN", "program": "VASP 6.6.1", "values": {"volume": 21.46, "a": 3.501}, "minus_measured": {"volume": -0.63, "a": -0.034}, "volume_above_measured_percent": -2.8}], "hybrid functionals": [{"method": "B3LYP", "program": "our DFT code", "values": {"volume": 23.35, "a": 3.601}, "minus_measured": {"volume": 1.26, "a": 0.066}, "volume_above_measured_percent": 5.7, "vCPU_hours": 0.96, "longest_run": "Our DFT code, B3LYP relaxation (2 atoms, 11×11×11 k-mesh, 4 steps): 3.4 min on 16 vCPUs (AMD EPYC)"}, {"method": "HSE06", "program": "our DFT code", "values": {"volume": 22.45, "a": 3.554}, "minus_measured": {"volume": 0.36, "a": 0.019}, "volume_above_measured_percent": 1.6, "vCPU_hours": 0.71, "longest_run": "Our DFT code, HSE06 relaxation (2 atoms, 11×11×11 k-mesh, 4 steps): 2.3 min on 16 vCPUs (AMD EPYC)"}, {"method": "HSE06+D3", "program": "our DFT code", "values": {"volume": 21.22, "a": 3.488}, "minus_measured": {"volume": -0.87, "a": -0.047}, "volume_above_measured_percent": -3.9, "vCPU_hours": 0.83, "longest_run": "Our DFT code, HSE06+D3 relaxation (2 atoms, 11×11×11 k-mesh, 5 steps): 2.9 min on 16 vCPUs (AMD EPYC)"}, {"method": "HSEsol", "program": "our DFT code", "values": {"volume": 21.71, "a": 3.515}, "minus_measured": {"volume": -0.38, "a": -0.02}, "volume_above_measured_percent": -1.7, "vCPU_hours": 0.98, "longest_run": "Our DFT code, HSEsol relaxation (2 atoms, 11×11×11 k-mesh, 4 steps): 3.5 min on 16 vCPUs (AMD EPYC)"}, {"method": "PBE0", "program": "our DFT code", "values": {"volume": 22.43, "a": 3.553}, "minus_measured": {"volume": 0.34, "a": 0.018}, "volume_above_measured_percent": 1.5, "vCPU_hours": 2.8, "longest_run": "Our DFT code, PBE0 relaxation (2 atoms, 11×11×11 k-mesh, 4 steps): 10 min on 16 vCPUs (AMD EPYC)"}, {"method": "r²SCAN0", "program": "our DFT code", "values": {"volume": 22.05, "a": 3.533}, "minus_measured": {"volume": -0.04, "a": -0.002}, "volume_above_measured_percent": -0.2, "vCPU_hours": 0.76, "longest_run": "Our DFT code, r²SCAN0 relaxation (2 atoms, 11×11×11 k-mesh, 4 steps): 2.7 min on 16 vCPUs (AMD EPYC)"}, {"method": "r²SCANh", "program": "our DFT code", "values": {"volume": 22.07, "a": 3.534}, "minus_measured": {"volume": -0.02, "a": -0.001}, "volume_above_measured_percent": -0.1, "vCPU_hours": 0.98, "longest_run": "Our DFT code, r²SCANh relaxation (2 atoms, 11×11×11 k-mesh, 4 steps): 3.5 min on 16 vCPUs (AMD EPYC)"}]}, "without_a_value": [{"methods": ["HSE06 in VASP"], "why": "Our set-up doesn't run it."}, {"methods": ["r²SCAN in ABINIT"], "why": "Our set-up doesn't run it."}, {"methods": ["r²SCAN-L in VASP"], "why": "Our set-up doesn't run it."}]}